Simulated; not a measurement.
{"formula": "InN", "space_group": "P6_3mc", "property": "permittivity and refractive index", "units": {}, "notes": ["The starting structure is a measured one from the Crystallography Open Database, with 4 atoms in the primitive cell.", "A method without structure_from relaxed the crystal itself. Its time sums all of its runs on this crystal, with any search of magnetic orders. A method with structure_from starts from that ground state, whose runs its time leaves out, and so does one with relaxed_again_from, which then relaxes the crystal by its own method. Runs on elements and free atoms, which many crystals share, are mostly left out too. Machines differ, so like runs' times can differ severalfold. K-points are counted before symmetry."], "measured": [{"quantity": "electronic permittivity", "value": 6.7, "conditions": "a mean over directions, by infrared spectroscopic ellipsometry, on a film", "source": "quoted by Wu et al., Physical Review B, 2002"}], "calculated": {"hybrid functionals": [{"method": "HSE06", "program": "dft", "structure_from": "HSE06", "calculation": "the dielectric response", "values": {"electronic permittivity": 7.2}, "details": {"electronic permittivity": "a mean over directions, with 7.13 along a and 7.33 along c of the calculated P6_3mc cell"}, "minus_measured": {"electronic permittivity": 0.5}, "vCPU_hours": 2.0, "longest_run": "HSE06 DFPT permittivity and Born charges with their ground state (4 atoms, 144 k-points, 3,240-point non-uniform k-mesh for the field's response in a reduced basis, 48-point k-mesh for the exact exchange in that response): 3.3 min on 16 vCPUs (AMD EPYC)"}, {"method": "HSE06+D3", "program": "dft", "structure_from": "HSE06+D3", "calculation": "the dielectric response", "values": {"electronic permittivity": 6.94}, "details": {"electronic permittivity": "a mean over directions, with 6.87 along a and 7.06 along c of the calculated P6_3mc cell"}, "minus_measured": {"electronic permittivity": 0.24}, "vCPU_hours": 3.4, "longest_run": "HSE06 DFPT permittivity and Born charges with their ground state (4 atoms, 144 k-points, 2,560-point non-uniform k-mesh for the field's response in a reduced basis, 48-point k-mesh for the exact exchange in that response): 9.0 min on 16 vCPUs (Intel Xeon)"}, {"method": "HSE06, on the structure from r²SCAN", "program": "dft", "structure_from": "r²SCAN", "calculation": "the electrons' response", "values": {"electronic permittivity": 7.31}, "details": {"electronic permittivity": "a mean over directions, with 7.24 along a and 7.45 along c of the calculated P6_3mc cell"}, "minus_measured": {"electronic permittivity": 0.61}, "vCPU_hours": 0.93, "longest_run": "HSE06 DFPT permittivity and Born charges with their ground state (4 atoms, 144 k-points, 3,240-point non-uniform k-mesh for the field's response in a reduced basis, 48-point k-mesh for the exact exchange in that response): 3.3 min on 16 vCPUs (Intel Xeon)"}, {"method": "HSEsol", "program": "dft", "structure_from": "HSEsol", "calculation": "the dielectric response", "values": {"electronic permittivity": 7.11}, "details": {"electronic permittivity": "a mean over directions, with 7.05 along a and 7.24 along c of the calculated P6_3mc cell"}, "minus_measured": {"electronic permittivity": 0.41}, "vCPU_hours": 2.5, "longest_run": "HSEsol DFPT Γ-point phonons with their ground state (4 atoms, 847 k-points): 3.4 min on 32 vCPUs (Intel Xeon)"}]}, "without_a_value": [{"methods": ["the dielectric response, on r²SCAN"], "why": "It ran, and gave no value of this that we count. Its report says: This tool's values are printed only as calculated, and are too unsure to count as results. In r²SCAN the gap is only 0.07 eV, under our limit of 0.1 eV, below which the response to a field may not be converged."}, {"methods": ["a repeat of the dielectric response, on r²SCAN", "an absorption spectrum with spin–orbit coupling, on r²SCAN"], "why": "It ran, and gave no value of this that we count."}, {"methods": ["the dielectric response, on PBE0", "the dielectric response, on B3LYP", "the dielectric response, on r²SCANh", "the dielectric response, on r²SCAN0"], "why": "It ran, and gave no value of this that we count. Its report says: This tool's values are printed only as calculated, and are too unsure to count as results. The response to a field didn't converge with the k-points of our usual mesh, nor with those of a finer one."}, {"methods": ["the dielectric response, on LDA"], "why": "Our set-up doesn't run it: A permittivity needs an insulator, and this crystal has no gap, or almost none. That goes by its ground state in LDA, and not by the real crystal."}, {"methods": ["the dielectric response, on PBEsol"], "why": "Our set-up doesn't run it: A permittivity needs an insulator, and this crystal has no gap, or almost none. That goes by its ground state in PBEsol, and not by the real crystal."}, {"methods": ["the dielectric response, on RPBE"], "why": "Our set-up doesn't run it: A permittivity needs an insulator, and this crystal has no gap, or almost none. That goes by its ground state in RPBE, and not by the real crystal."}, {"methods": ["the dielectric response, on revPBE"], "why": "Our set-up doesn't run it: A permittivity needs an insulator, and this crystal has no gap, or almost none. That goes by its ground state in revPBE, and not by the real crystal."}, {"methods": ["the dielectric response, on BLYP"], "why": "Our set-up doesn't run it: A permittivity needs an insulator, and this crystal has no gap, or almost none. That goes by its ground state in BLYP, and not by the real crystal."}, {"methods": ["the dielectric response, on revPBE+D3"], "why": "Our set-up doesn't run it: A permittivity needs an insulator, and this crystal has no gap, or almost none. That goes by its ground state in revPBE+D3, and not by the real crystal."}, {"methods": ["the dielectric response, on r²SCAN+rVV10"], "why": "It ran, and gave no value of this that we count. Its report says: This tool's values are printed only as calculated, and are too unsure to count as results. In r²SCAN+rVV10 the gap is only 0.06 eV, which is under the limit that we set for relying on the response to a field."}, {"methods": ["the dielectric response, on r²SCAN+D3"], "why": "It ran, and gave no value of this that we count. Its report says: This tool's values are printed only as calculated, and are too unsure to count as results. In r²SCAN+D3 the gap is only 0.09 eV, which is under the limit that we set for relying on the response to a field."}, {"methods": ["the dielectric response, on r²SCAN+D4"], "why": "It ran, and gave no value of this that we count. Its report says: This tool's values are printed only as calculated, and are too unsure to count as results. In r²SCAN+D4 the gap is only 0.09 eV, which is under the limit that we set for relying on the response to a field."}, {"methods": ["the electrons' response (functional: pbesol), on r²SCAN"], "why": "It ran, and gave no value of this that we count. Its report says: Electronic permittivity: no result. In PBEsol the crystal has no gap, or almost none, and so no permittivity."}, {"methods": ["the electrons' response (functional: r2scan), on r²SCAN"], "why": "It ran, and gave no value of this that we count. Its report says: Electronic permittivity: no result. In r²SCAN the crystal has no gap, or almost none, and so no permittivity."}, {"methods": ["an absorption spectrum", "an absorption spectrum (gap: own)"], "why": "It ran, and gave no value of this that we count. Its report says: Another strong one lies only 0.06 eV higher, and isn't counted."}, {"methods": ["an absorption spectrum (gap: G0W0)"], "why": "Our set-up doesn't run it: Without a hybrid the crystal has hardly any gap, too little for one step of GW from r²SCAN."}, {"methods": ["the dielectric response, on PBE"], "why": "Our set-up doesn't run it: A permittivity needs an insulator, and this crystal has no gap, or almost none. That goes by its ground state in PBE, and not by the real crystal."}, {"methods": ["the dielectric response, on PBE+D3"], "why": "Our set-up doesn't run it: A permittivity needs an insulator, and this crystal has no gap, or almost none. That goes by its ground state in PBE+D3, and not by the real crystal."}]}